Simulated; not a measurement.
{"formula": "Yb2Ni12P7", "space_group": "P-6", "property": "magnetic order and moments", "units": {}, "notes": ["The starting structure is a calculated one from the Materials Project, with 21 atoms in the primitive cell.", "The ground states with a U are in PBE+U (U = 6.2 eV on Ni).", "Each ground state has the lowest of a few collinear magnetic orders, which needn't be the real crystal's.", "A method without structure_from relaxed the crystal itself. Its time sums all of its runs on this crystal, with any search of magnetic orders. A method with structure_from starts from that ground state, whose runs its time leaves out, and so does one with relaxed_again_from, which then relaxes the crystal by its own method. Runs on elements and free atoms, which many crystals share, are mostly left out too. Machines differ, so like runs' times can differ severalfold. K-points are counted before symmetry."], "measured": [{"quantity": "magnetic order", "value": "none", "conditions": "down to about 0.3 K, from the electrical resistivity, on a single crystal", "source": "Jiang et al., arXiv:1510.06532, 2015"}], "calculated": {"the local density approximation": [{"method": "LDA, among collinear orders", "program": "our DFT code", "values": {"magnetic order": "none"}, "vCPU_hours": 13, "longest_run": "Our DFT code, LDA single point (42 atoms, 80 k-points, spin-polarised, light settings): 21 min on 16 vCPUs (Intel Xeon)"}], "GGAs": [{"method": "BLYP, among collinear orders", "program": "our DFT code", "values": {"magnetic order": "none"}, "vCPU_hours": 9.8, "longest_run": "Our DFT code, BLYP single point (42 atoms, 80 k-points, spin-polarised, light settings): 7.7 min on 16 vCPUs (Intel Xeon)"}, {"method": "PBE, among collinear orders", "program": "our DFT code", "values": {"magnetic order": "none"}, "vCPU_hours": 8.6, "longest_run": "Our DFT code, PBE single point (21 atoms, 160 k-points, spin-polarised, light settings): 8.7 min on 4 vCPUs (Intel Xeon)"}, {"method": "PBEsol, among collinear orders", "program": "our DFT code", "values": {"magnetic order": "none"}, "vCPU_hours": 8.8, "longest_run": "Our DFT code, PBEsol single point (21 atoms, 160 k-points, spin-polarised, light settings): 9.2 min on 4 vCPUs (Intel Xeon)"}, {"method": "revPBE, among collinear orders", "program": "our DFT code", "values": {"magnetic order": "none"}, "vCPU_hours": 11, "longest_run": "Our DFT code, revPBE single point (21 atoms, 160 k-points, spin-polarised, light settings): 12 min on 4 vCPUs (Intel Xeon)"}, {"method": "RPBE, among collinear orders", "program": "our DFT code", "values": {"magnetic order": "none"}, "vCPU_hours": 9.9, "longest_run": "Our DFT code, RPBE single point (21 atoms, 160 k-points, spin-polarised, light settings): 12 min on 4 vCPUs (Intel Xeon)"}], "GGAs with dispersion forces": [{"method": "PBE+D3, among collinear orders", "program": "our DFT code", "values": {"magnetic order": "none"}, "vCPU_hours": 11, "longest_run": "Our DFT code, PBE+D3 single point (21 atoms, 160 k-points, spin-polarised, light settings): 13 min on 16 vCPUs (Intel Xeon)"}, {"method": "revPBE+D3, among collinear orders", "program": "our DFT code", "values": {"magnetic order": "none"}, "vCPU_hours": 9.0, "longest_run": "Our DFT code, revPBE+D3 single point (21 atoms, 160 k-points, spin-polarised, light settings): 11 min on 4 vCPUs (Intel Xeon)"}, {"method": "rVV10, among collinear orders", "program": "VASP 6.6.1", "values": {"magnetic order": "none"}}], "meta-GGAs": [{"method": "r²SCAN+D3, among collinear orders", "program": "our DFT code", "values": {"magnetic order": "none"}, "vCPU_hours": 12, "longest_run": "Our DFT code, r²SCAN+D3 single point (42 atoms, 80 k-points, spin-polarised, light settings): 9.6 min on 16 vCPUs (Intel Xeon)"}, {"method": "r²SCAN+D4, among collinear orders", "program": "our DFT code", "values": {"magnetic order": "none"}, "vCPU_hours": 15, "longest_run": "Our DFT code, r²SCAN+D4 single point (21 atoms, 160 k-points, spin-polarised, light settings): 11 min on 16 vCPUs (Intel Xeon)"}, {"method": "r²SCAN+rVV10, among collinear orders", "program": "our DFT code", "values": {"magnetic order": "none"}, "vCPU_hours": 14, "longest_run": "Our DFT code, r²SCAN+rVV10 single point (21 atoms, 63 k-points, spin-polarised): 9.6 min on 4 vCPUs (Intel Xeon)"}, {"method": "r²SCAN, among collinear orders", "program": "our DFT code", "values": {"magnetic order": "none"}, "vCPU_hours": 16, "longest_run": "Our DFT code, r²SCAN single point (21 atoms, 63 k-points, spin-polarised): 8.0 min on 4 vCPUs (Intel Xeon)"}], "functionals with a Hubbard U": [{"method": "PBE+U, among collinear orders", "program": "our DFT code", "values": {"magnetic order": "ferromagnetic"}, "vCPU_hours": 92, "longest_run": "Our DFT code, PBE+U single point (42 atoms, 80 k-points, spin-polarised, light settings): 73 min on 16 vCPUs (Intel Xeon)"}], "hybrid functionals": [{"method": "B3LYP, among a few collinear orders from r²SCAN's search", "program": "our DFT code", "values": {"magnetic order": "none"}, "vCPU_hours": 25, "longest_run": "Our DFT code, B3LYP relaxation (21 atoms, 63 k-points, 6 steps): 12 min on 16 vCPUs (AMD EPYC)"}, {"method": "HSE06+D3, among a few collinear orders from r²SCAN's search", "program": "our DFT code", "qualified_as": {"magnetic order": "its energy against the other sort of order wasn't established"}, "values": {"magnetic order": "ferromagnetic"}, "vCPU_hours": 46, "longest_run": "Our DFT code, HSE06+D3 relaxation (21 atoms, 63 k-points, spin-polarised, 6 steps): 24 min on 32 vCPUs (AMD EPYC)"}, {"method": "HSE06, among a few collinear orders from r²SCAN's search", "program": "our DFT code", "qualified_as": {"magnetic order": "its energy against the other sort of order wasn't established"}, "values": {"magnetic order": "ferromagnetic"}, "vCPU_hours": 52, "longest_run": "Our DFT code, HSE06 relaxation (21 atoms, 63 k-points, 5 steps): 29 min on 16 vCPUs (Intel Xeon)"}, {"method": "HSEsol, among a few collinear orders from r²SCAN's search", "program": "our DFT code", "qualified_as": {"magnetic order": "its energy against the other sort of order wasn't established"}, "values": {"magnetic order": "ferromagnetic"}, "vCPU_hours": 54, "longest_run": "Our DFT code, HSEsol single point (21 atoms, 63 k-points, spin-polarised): 24 min on 32 vCPUs (Intel Xeon)"}, {"method": "PBE0, among a few collinear orders from r²SCAN's search", "program": "our DFT code", "values": {"magnetic order": "none"}, "vCPU_hours": 32, "longest_run": "Our DFT code, PBE0 relaxation (21 atoms, 63 k-points, 5 steps): 21 min on 16 vCPUs (Intel Xeon)"}, {"method": "r²SCANh, among a few collinear orders from r²SCAN's search", "program": "our DFT code", "qualified_as": {"magnetic order": "its energy against the other sort of order wasn't established"}, "values": {"magnetic order": "ferromagnetic"}, "vCPU_hours": 64, "longest_run": "Our DFT code, r²SCANh relaxation (21 atoms, 63 k-points, 5 steps): 38 min on 16 vCPUs (Intel Xeon)"}]}, "without_a_value": [{"methods": ["SCAN in VASP"], "why": "Our set-up doesn't run it."}, {"methods": ["r²SCAN0 in our DFT code"], "why": "It gave no result. The electrons lost their state as the crystal relaxed in r²SCAN0."}, {"methods": ["AM05 in VASP", "BEEF-vdW in VASP", "vdW-DF2 in VASP", "rev-vdW-DF2 in VASP", "optB86b-vdW in VASP", "optB88-vdW in VASP", "vdW-DF-cx in VASP", "vdW-DF3-opt2 in VASP", "LAK in VASP", "r²SCAN in VASP", "revTPSS in VASP", "MS2 in VASP"], "why": "It gave no result. The electrons did not reach self-consistency."}, {"methods": ["OFR2 in VASP"], "why": "It gave no result. It was stopped before it finished."}]}